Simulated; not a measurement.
{"formula": "Mo3Ga", "space_group": "Pm-3n", "property": "cell", "units": {"volume": "Å³ per atom", "a": "Å"}, "notes": ["The measured volume is a single paper's, mostly at room temperature, and other papers' can differ from it by 1 or 2%.", "A calculated cell leaves out zero-point and thermal expansion, unless its method names them.", "The starting structure is a measured one from the Crystallography Open Database, with 8 atoms in the primitive cell.", "A method without structure_from relaxed the crystal itself. Its time sums all of its runs on this crystal, with any search of magnetic orders. A method with structure_from starts from that ground state, whose runs its time leaves out, and so does one with relaxed_again_from, which then relaxes the crystal by its own method. Runs on elements and free atoms, which many crystals share, are mostly left out too. Machines differ, so like runs' times can differ severalfold. K-points are counted before symmetry."], "measured": [{"quantity": "volume", "value": 15.12, "conditions": "at 300 K", "source": "Routledge et al., Chemistry of Materials, 2021; COD 4003990"}, {"quantity": "a", "value": 4.945, "conditions": "at 300 K", "source": "Routledge et al., Chemistry of Materials, 2021; COD 4003990"}], "calculated": {"learned potentials": [{"method": "MACE-MPA-0 (a learned potential that was trained on PBE), at its own relaxed structure and not DFT's", "program": "UPET 0.3.1; MACE 0.3.16; ASE 3.30", "calculation": "a look by learned potentials", "values": {"volume": 15.36}, "minus_measured": {"volume": 0.24}, "vCPU_hours": 0.12, "longest_run": "The learned potentials MACE-MPA-0, PET-MAD, PET-OMat and PET-OMATPES, relaxation in each (1 atom): 24 s on 4 vCPUs (AMD EPYC)", "time_is_shared_with": ["PET-MAD", "PET-OMATPES", "PET-OMat"]}, {"method": "PET-MAD (a learned potential that was trained on r²SCAN), at its own relaxed structure and not DFT's", "program": "UPET 0.3.1; MACE 0.3.16; ASE 3.30", "calculation": "a look by learned potentials", "values": {"volume": 15.12}, "minus_measured": {"volume": 0.0}, "vCPU_hours": 0.12, "longest_run": "The learned potentials MACE-MPA-0, PET-MAD, PET-OMat and PET-OMATPES, relaxation in each (1 atom): 24 s on 4 vCPUs (AMD EPYC)", "time_is_shared_with": ["PET-OMATPES", "PET-OMat", "MACE-MPA-0"]}, {"method": "PET-OMat (a learned potential that was trained on PBE), at its own relaxed structure and not DFT's", "program": "UPET 0.3.1; MACE 0.3.16; ASE 3.30", "calculation": "a look by learned potentials", "values": {"volume": 15.24}, "minus_measured": {"volume": 0.12}, "vCPU_hours": 0.12, "longest_run": "The learned potentials MACE-MPA-0, PET-MAD, PET-OMat and PET-OMATPES, relaxation in each (1 atom): 24 s on 4 vCPUs (AMD EPYC)", "time_is_shared_with": ["PET-MAD", "PET-OMATPES", "MACE-MPA-0"]}, {"method": "PET-OMATPES (a learned potential that was trained on r²SCAN), at its own relaxed structure and not DFT's", "program": "UPET 0.3.1; MACE 0.3.16; ASE 3.30", "calculation": "a look by learned potentials", "values": {"volume": 15.1}, "minus_measured": {"volume": -0.02}, "vCPU_hours": 0.12, "longest_run": "The learned potentials MACE-MPA-0, PET-MAD, PET-OMat and PET-OMATPES, relaxation in each (1 atom): 24 s on 4 vCPUs (AMD EPYC)", "time_is_shared_with": ["PET-MAD", "PET-OMat", "MACE-MPA-0"]}], "the local density approximation": [{"method": "LDA", "program": "our DFT code", "values": {"volume": 14.51, "a": 4.879}, "minus_measured": {"volume": -0.61, "a": -0.066}, "volume_above_measured_percent": -4.0, "vCPU_hours": 0.033, "longest_run": "Our DFT code, LDA single point with band energies (8 atoms, 500 k-points, bands at 85 k-points): 6 s on 4 vCPUs (AMD EPYC)"}], "GGAs": [{"method": "AM05", "program": "VASP 6.6.1", "values": {"volume": 14.76, "a": 4.906}, "minus_measured": {"volume": -0.36, "a": -0.039}, "volume_above_measured_percent": -2.4}, {"method": "BLYP", "program": "our DFT code", "values": {"volume": 15.93, "a": 5.032}, "minus_measured": {"volume": 0.81, "a": 0.087}, "volume_above_measured_percent": 5.4, "vCPU_hours": 0.037, "longest_run": "Our DFT code, BLYP relaxation (8 atoms, 500 k-points, 5 steps): 6 s on 4 vCPUs (AMD EPYC)"}, {"method": "PBE", "program": "VASP 6.6.1", "values": {"volume": 15.31, "a": 4.966}, "minus_measured": {"volume": 0.19, "a": 0.021}, "volume_above_measured_percent": 1.3}, {"method": "PBE", "program": "our DFT code", "values": {"volume": 15.29, "a": 4.964}, "minus_measured": {"volume": 0.17, "a": 0.019}, "volume_above_measured_percent": 1.2, "vCPU_hours": 0.034, "longest_run": "Our DFT code, PBE single point with band energies (8 atoms, 500 k-points, bands at 100 k-points): 6 s on 4 vCPUs (AMD EPYC)"}, {"method": "PBEsol", "program": "our DFT code", "values": {"volume": 14.81, "a": 4.911}, "minus_measured": {"volume": -0.31, "a": -0.034}, "volume_above_measured_percent": -2.0, "vCPU_hours": 0.033, "longest_run": "Our DFT code, PBEsol single point with band energies (8 atoms, 500 k-points, bands at 85 k-points): 6 s on 4 vCPUs (AMD EPYC)"}, {"method": "PBEsol", "program": "VASP 6.6.1", "values": {"volume": 14.83, "a": 4.914}, "minus_measured": {"volume": -0.29, "a": -0.031}, "volume_above_measured_percent": -1.9}, {"method": "revPBE", "program": "our DFT code", "values": {"volume": 15.46, "a": 4.983}, "minus_measured": {"volume": 0.34, "a": 0.038}, "volume_above_measured_percent": 2.3, "vCPU_hours": 0.036, "longest_run": "Our DFT code, revPBE relaxation (8 atoms, 500 k-points, 5 steps): 6 s on 4 vCPUs (AMD EPYC)"}, {"method": "RPBE", "program": "our DFT code", "values": {"volume": 15.53, "a": 4.99}, "minus_measured": {"volume": 0.41, "a": 0.045}, "volume_above_measured_percent": 2.8, "vCPU_hours": 0.037, "longest_run": "Our DFT code, RPBE single point with band energies (8 atoms, 500 k-points, bands at 100 k-points): 7 s on 4 vCPUs (AMD EPYC)"}], "GGAs with dispersion forces": [{"method": "BEEF-vdW", "program": "VASP 6.6.1", "values": {"volume": 15.39, "a": 4.974}, "minus_measured": {"volume": 0.27, "a": 0.029}, "volume_above_measured_percent": 1.8}, {"method": "optB86b-vdW", "program": "VASP 6.6.1", "values": {"volume": 15.07, "a": 4.94}, "minus_measured": {"volume": -0.05, "a": -0.005}, "volume_above_measured_percent": -0.3}, {"method": "optB88-vdW", "program": "VASP 6.6.1", "values": {"volume": 15.31, "a": 4.966}, "minus_measured": {"volume": 0.19, "a": 0.021}, "volume_above_measured_percent": 1.3}, {"method": "PBE+D3", "program": "our DFT code", "values": {"volume": 14.83, "a": 4.914}, "minus_measured": {"volume": -0.29, "a": -0.031}, "volume_above_measured_percent": -1.9, "vCPU_hours": 0.034, "longest_run": "Our DFT code, PBE+D3 single point with band energies (8 atoms, 500 k-points, bands at 85 k-points): 6 s on 4 vCPUs (AMD EPYC)"}, {"method": "rev-vdW-DF2", "program": "VASP 6.6.1", "values": {"volume": 15.1, "a": 4.943}, "minus_measured": {"volume": -0.02, "a": -0.002}, "volume_above_measured_percent": -0.1}, {"method": "revPBE+D3", "program": "our DFT code", "values": {"volume": 14.6, "a": 4.888}, "minus_measured": {"volume": -0.52, "a": -0.057}, "volume_above_measured_percent": -3.4, "vCPU_hours": 0.036, "longest_run": "Our DFT code, revPBE+D3 relaxation (8 atoms, 500 k-points, 5 steps): 6 s on 4 vCPUs (AMD EPYC)"}, {"method": "rVV10", "program": "VASP 6.6.1", "values": {"volume": 15.65, "a": 5.003}, "minus_measured": {"volume": 0.53, "a": 0.058}, "volume_above_measured_percent": 3.6}, {"method": "vdW-DF-cx", "program": "VASP 6.6.1", "values": {"volume": 14.9, "a": 4.922}, "minus_measured": {"volume": -0.22, "a": -0.023}, "volume_above_measured_percent": -1.4}, {"method": "vdW-DF2", "program": "VASP 6.6.1", "values": {"volume": 16.33, "a": 5.074}, "minus_measured": {"volume": 1.21, "a": 0.129}, "volume_above_measured_percent": 8.0}, {"method": "vdW-DF3-opt2", "program": "VASP 6.6.1", "values": {"volume": 15.06, "a": 4.939}, "minus_measured": {"volume": -0.06, "a": -0.006}, "volume_above_measured_percent": -0.4}], "meta-GGAs": [{"method": "LAK", "program": "VASP 6.6.1", "values": {"volume": 15.66, "a": 5.003}, "minus_measured": {"volume": 0.54, "a": 0.058}, "volume_above_measured_percent": 3.6}, {"method": "MS2", "program": "VASP 6.6.1", "values": {"volume": 14.93, "a": 4.925}, "minus_measured": {"volume": -0.19, "a": -0.02}, "volume_above_measured_percent": -1.2}, {"method": "OFR2", "program": "VASP 6.6.1", "values": {"volume": 14.89, "a": 4.92}, "minus_measured": {"volume": -0.23, "a": -0.025}, "volume_above_measured_percent": -1.5}, {"method": "revTPSS", "program": "VASP 6.6.1", "values": {"volume": 14.9, "a": 4.921}, "minus_measured": {"volume": -0.22, "a": -0.024}, "volume_above_measured_percent": -1.4}, {"method": "r²SCAN", "program": "our DFT code", "values": {"volume": 15.06, "a": 4.939}, "minus_measured": {"volume": -0.06, "a": -0.006}, "volume_above_measured_percent": -0.4, "vCPU_hours": 0.04, "longest_run": "Our DFT code, r²SCAN single point with band energies (8 atoms, 500 k-points, bands at 100 k-points): 8 s on 4 vCPUs (AMD EPYC)"}, {"method": "r²SCAN", "program": "VASP 6.6.1", "values": {"volume": 15.07, "a": 4.941}, "minus_measured": {"volume": -0.05, "a": -0.004}, "volume_above_measured_percent": -0.3}, {"method": "r²SCAN", "program": "ABINIT 10.8.3", "values": {"volume": 15.14, "a": 4.947}, "minus_measured": {"volume": 0.02, "a": 0.002}, "volume_above_measured_percent": 0.1}, {"method": "r²SCAN+D3", "program": "our DFT code", "values": {"volume": 14.86, "a": 4.917}, "minus_measured": {"volume": -0.26, "a": -0.028}, "volume_above_measured_percent": -1.7, "vCPU_hours": 0.039, "longest_run": "Our DFT code, r²SCAN+D3 relaxation (8 atoms, 500 k-points, 5 steps): 7 s on 4 vCPUs (AMD EPYC)"}, {"method": "r²SCAN+D4", "program": "our DFT code", "values": {"volume": 14.95, "a": 4.927}, "minus_measured": {"volume": -0.17, "a": -0.018}, "volume_above_measured_percent": -1.1, "vCPU_hours": 0.042, "longest_run": "Our DFT code, r²SCAN+D4 relaxation (8 atoms, 500 k-points, 5 steps): 8 s on 4 vCPUs (AMD EPYC)"}, {"method": "r²SCAN+rVV10", "program": "our DFT code", "values": {"volume": 14.95, "a": 4.927}, "minus_measured": {"volume": -0.17, "a": -0.018}, "volume_above_measured_percent": -1.1, "vCPU_hours": 0.041, "longest_run": "Our DFT code, r²SCAN+rVV10 single point with band energies (8 atoms, 500 k-points, bands at 100 k-points): 8 s on 4 vCPUs (AMD EPYC)"}, {"method": "r²SCAN-L", "program": "VASP 6.6.1", "values": {"volume": 15.22, "a": 4.957}, "minus_measured": {"volume": 0.1, "a": 0.012}, "volume_above_measured_percent": 0.7}, {"method": "SCAN", "program": "VASP 6.6.1", "values": {"volume": 14.97, "a": 4.929}, "minus_measured": {"volume": -0.15, "a": -0.016}, "volume_above_measured_percent": -1.0}], "hybrid functionals": [{"method": "B3LYP", "program": "our DFT code", "values": {"volume": 15.4, "a": 4.976}, "minus_measured": {"volume": 0.28, "a": 0.031}, "volume_above_measured_percent": 1.9, "vCPU_hours": 0.97, "longest_run": "Our DFT code, B3LYP single point (8 atoms, 5×5×5 k-mesh, spin-polarised): 71 s on 16 vCPUs (AMD EPYC)"}, {"method": "HSE06", "program": "our DFT code", "values": {"volume": 14.84, "a": 4.915}, "minus_measured": {"volume": -0.28, "a": -0.03}, "volume_above_measured_percent": -1.8, "vCPU_hours": 0.76, "longest_run": "Our DFT code, HSE06 relaxation (8 atoms, 5×5×5 k-mesh, 5 steps): 86 s on 16 vCPUs (Intel Xeon)"}, {"method": "HSE06", "program": "VASP 6.6.1", "values": {"volume": 14.77, "a": 4.908}, "minus_measured": {"volume": -0.35, "a": -0.037}, "volume_above_measured_percent": -2.3}, {"method": "HSE06+D3", "program": "our DFT code", "values": {"volume": 14.28, "a": 4.853}, "minus_measured": {"volume": -0.84, "a": -0.092}, "volume_above_measured_percent": -5.5, "vCPU_hours": 0.66, "longest_run": "Our DFT code, HSE06+D3 relaxation (8 atoms, 5×5×5 k-mesh, 5 steps): 82 s on 16 vCPUs (AMD EPYC)"}, {"method": "HSEsol", "program": "our DFT code", "values": {"volume": 14.56, "a": 4.883}, "minus_measured": {"volume": -0.56, "a": -0.062}, "volume_above_measured_percent": -3.7, "vCPU_hours": 0.56, "longest_run": "Our DFT code, HSEsol relaxation (8 atoms, 5×5×5 k-mesh, 5 steps): 48 s on 16 vCPUs (AMD EPYC)"}, {"method": "PBE0", "program": "our DFT code", "values": {"volume": 14.85, "a": 4.916}, "minus_measured": {"volume": -0.27, "a": -0.029}, "volume_above_measured_percent": -1.7, "vCPU_hours": 0.82, "longest_run": "Our DFT code, PBE0 single point (8 atoms, 5×5×5 k-mesh, spin-polarised): 60 s on 16 vCPUs (AMD EPYC)"}, {"method": "r²SCAN0", "program": "our DFT code", "values": {"volume": 14.74, "a": 4.904}, "minus_measured": {"volume": -0.38, "a": -0.041}, "volume_above_measured_percent": -2.4, "vCPU_hours": 0.78, "longest_run": "Our DFT code, r²SCAN0 single point (8 atoms, 5×5×5 k-mesh, spin-polarised): 53 s on 16 vCPUs (AMD EPYC)"}, {"method": "r²SCANh", "program": "our DFT code", "values": {"volume": 14.92, "a": 4.924}, "minus_measured": {"volume": -0.2, "a": -0.021}, "volume_above_measured_percent": -1.3, "vCPU_hours": 1.1, "longest_run": "Our DFT code, r²SCANh single point (8 atoms, 5×5×5 k-mesh, spin-polarised): 1.8 min on 16 vCPUs (AMD EPYC)"}]}, "without_a_value": [{"methods": ["PBE+U in our DFT code"], "why": "Our set-up doesn't run it: PBE+U's Hubbard U and elements' energies were fitted to oxides, and don't hold in an alloy."}]}